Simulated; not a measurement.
{"formula": "C", "space_group": "P6_3/mmc", "property": "Sommerfeld coefficient", "units": {"Sommerfeld coefficient": "mJ/(mol K²)"}, "notes": ["A measured coefficient includes the enhancement of the electrons' mass by phonons and by spin fluctuations.", "The measured volume is a single paper's, mostly at room temperature, and other papers' can differ from it by 1 or 2%.", "A value from a ground state's bands leaves out spin–orbit coupling.", "The starting structure is a measured one from the Crystallography Open Database, with 4 atoms in the primitive cell.", "A method without structure_from relaxed the crystal itself. Its time sums all of its runs on this crystal, with any search of magnetic orders. A method with structure_from starts from that ground state, whose runs its time leaves out, and so does one with relaxed_again_from, which then relaxes the crystal by its own method. Runs on elements and free atoms, which many crystals share, are mostly left out too. Machines differ, so like runs' times can differ severalfold. K-points are counted before symmetry."], "caution": "Some of these results are doubtful; see the notes after them.", "measured": [{"quantity": "Sommerfeld coefficient", "value": 0.0138, "conditions": "below 1.2 K, from the heat capacity, on natural Madagascar graphite", "source": "quoted by Pérez-Castañeda et al., arXiv:1302.5664, 2013"}], "calculated": {"the local density approximation": [{"method": "LDA's bands alone, averaged over about 0.1 eV", "program": "our DFT code", "values": {"Sommerfeld coefficient": 0.0114}, "minus_measured": {"Sommerfeld coefficient": -0.0024}, "volume_above_measured_percent": -2.4, "vCPU_hours": 0.036, "longest_run": "Our DFT code, LDA relaxation (4 atoms, 7,290 k-points, 4 steps): 9 s on 4 vCPUs (AMD EPYC)"}], "GGAs": [{"method": "BLYP's bands alone, averaged over about 0.1 eV", "program": "our DFT code", "caution": "Some of these results are doubtful; see the notes after them.", "values": {"Sommerfeld coefficient": 0.00149}, "minus_measured": {"Sommerfeld coefficient": -0.01231}, "volume_above_measured_percent": 121.1, "vCPU_hours": 0.16, "longest_run": "Our DFT code, BLYP relaxation, unconverged (4 atoms, 4,374 k-points, 30 steps): 77 s on 4 vCPUs (AMD EPYC)"}, {"method": "PBE's bands alone, averaged over about 0.1 eV", "program": "our DFT code", "caution": "Some of these results are doubtful; see the notes after them.", "values": {"Sommerfeld coefficient": 0.00215}, "minus_measured": {"Sommerfeld coefficient": -0.01165}, "volume_above_measured_percent": 30.7, "vCPU_hours": 0.064, "longest_run": "Our DFT code, PBE relaxation (4 atoms, 5,832 k-points, 9 steps): 30 s on 4 vCPUs (AMD EPYC)"}, {"method": "PBEsol's bands alone, averaged over about 0.1 eV", "program": "our DFT code", "values": {"Sommerfeld coefficient": 0.00653}, "minus_measured": {"Sommerfeld coefficient": -0.00727}, "volume_above_measured_percent": 8.1, "vCPU_hours": 0.036, "longest_run": "Our DFT code, PBEsol relaxation (4 atoms, 6,561 k-points, 6 steps): 10 s on 4 vCPUs (AMD EPYC)"}, {"method": "revPBE's bands alone, averaged over about 0.1 eV", "program": "our DFT code", "caution": "Some of these results are doubtful; see the notes after them.", "values": {"Sommerfeld coefficient": 0.00146}, "minus_measured": {"Sommerfeld coefficient": -0.01234}, "volume_above_measured_percent": 66.9, "vCPU_hours": 0.062, "longest_run": "Our DFT code, revPBE relaxation, unconverged (4 atoms, 1,125 k-points, 30 steps): 19 s on 4 vCPUs (AMD EPYC)"}, {"method": "RPBE's bands alone, averaged over about 0.1 eV", "program": "our DFT code", "caution": "Some of these results are doubtful; see the notes after them.", "values": {"Sommerfeld coefficient": 0.00167}, "minus_measured": {"Sommerfeld coefficient": -0.01213}, "volume_above_measured_percent": 47.6, "vCPU_hours": 0.06, "longest_run": "Our DFT code, RPBE relaxation (4 atoms, 5,103 k-points, 7 steps): 21 s on 4 vCPUs (AMD EPYC)"}], "GGAs with dispersion forces": [{"method": "BEEF-vdW's bands alone, averaged over about 0.1 eV", "program": "VASP 6.6.1", "values": {"Sommerfeld coefficient": 0.0144}, "minus_measured": {"Sommerfeld coefficient": 0.0006}, "volume_above_measured_percent": 10.5}, {"method": "optB86b-vdW's bands alone, averaged over about 0.1 eV", "program": "VASP 6.6.1", "values": {"Sommerfeld coefficient": 0.0187}, "minus_measured": {"Sommerfeld coefficient": 0.0049}, "volume_above_measured_percent": -0.8}, {"method": "optB88-vdW's bands alone, averaged over about 0.1 eV", "program": "VASP 6.6.1", "values": {"Sommerfeld coefficient": 0.0184}, "minus_measured": {"Sommerfeld coefficient": 0.0046}, "volume_above_measured_percent": 0.1}, {"method": "PBE+D3's bands alone, averaged over about 0.1 eV", "program": "our DFT code", "values": {"Sommerfeld coefficient": 0.011}, "minus_measured": {"Sommerfeld coefficient": -0.0028}, "volume_above_measured_percent": 0.6, "vCPU_hours": 0.032, "longest_run": "Our DFT code, PBE+D3 relaxation (4 atoms, 7,290 k-points, 4 steps): 8 s on 4 vCPUs (AMD EPYC)"}, {"method": "rev-vdW-DF2's bands alone, averaged over about 0.1 eV", "program": "VASP 6.6.1", "values": {"Sommerfeld coefficient": 0.0186}, "minus_measured": {"Sommerfeld coefficient": 0.0048}, "volume_above_measured_percent": -0.7}, {"method": "revPBE+D3's bands alone, averaged over about 0.1 eV", "program": "our DFT code", "values": {"Sommerfeld coefficient": 0.0158}, "minus_measured": {"Sommerfeld coefficient": 0.002}, "volume_above_measured_percent": -3.9, "vCPU_hours": 0.036, "longest_run": "Our DFT code, revPBE+D3 relaxation (4 atoms, 8,019 k-points, 3 steps): 11 s on 4 vCPUs (AMD EPYC)"}, {"method": "rVV10's bands alone, averaged over about 0.1 eV", "program": "VASP 6.6.1", "values": {"Sommerfeld coefficient": 0.0186}, "minus_measured": {"Sommerfeld coefficient": 0.0048}, "volume_above_measured_percent": 0.4}, {"method": "vdW-DF-cx's bands alone, averaged over about 0.1 eV", "program": "VASP 6.6.1", "values": {"Sommerfeld coefficient": 0.0192}, "minus_measured": {"Sommerfeld coefficient": 0.0054}, "volume_above_measured_percent": -1.8}, {"method": "vdW-DF2's bands alone, averaged over about 0.1 eV", "program": "VASP 6.6.1", "values": {"Sommerfeld coefficient": 0.0167}, "minus_measured": {"Sommerfeld coefficient": 0.0029}, "volume_above_measured_percent": 6.0}, {"method": "vdW-DF3-opt2's bands alone, averaged over about 0.1 eV", "program": "VASP 6.6.1", "values": {"Sommerfeld coefficient": 0.019}, "minus_measured": {"Sommerfeld coefficient": 0.0052}, "volume_above_measured_percent": -1.7}], "meta-GGAs": [{"method": "LAK's bands alone, averaged over about 0.1 eV", "program": "VASP 6.6.1", "values": {"Sommerfeld coefficient": 0.0147}, "minus_measured": {"Sommerfeld coefficient": 0.0009}, "volume_above_measured_percent": 4.4}, {"method": "MS2's bands alone, averaged over about 0.1 eV", "program": "VASP 6.6.1", "values": {"Sommerfeld coefficient": 0.0143}, "minus_measured": {"Sommerfeld coefficient": 0.0005}, "volume_above_measured_percent": 6.2}, {"method": "OFR2's bands alone, averaged over about 0.1 eV", "program": "VASP 6.6.1", "values": {"Sommerfeld coefficient": 0.0179}, "minus_measured": {"Sommerfeld coefficient": 0.0041}, "volume_above_measured_percent": 0.9}, {"method": "revTPSS's bands alone, averaged over about 0.1 eV", "program": "VASP 6.6.1", "caution": "Some of these results are doubtful; see the notes after them.", "values": {"Sommerfeld coefficient": 0.0184}, "minus_measured": {"Sommerfeld coefficient": 0.0046}, "volume_above_measured_percent": 349.0}, {"method": "r²SCAN's bands alone, averaged over about 0.1 eV", "program": "our DFT code", "values": {"Sommerfeld coefficient": 0.00655}, "minus_measured": {"Sommerfeld coefficient": -0.00725}, "volume_above_measured_percent": 4.5, "vCPU_hours": 0.073, "longest_run": "Our DFT code, r²SCAN single point with band energies (4 atoms, 1,536 k-points, bands at 1,314 k-points): 9 s on 4 vCPUs (AMD EPYC)"}, {"method": "r²SCAN's bands alone, averaged over about 0.1 eV", "program": "VASP 6.6.1", "values": {"Sommerfeld coefficient": 0.0145}, "minus_measured": {"Sommerfeld coefficient": 0.0007}, "volume_above_measured_percent": 4.6}, {"method": "r²SCAN+D3's bands alone, averaged over about 0.1 eV", "program": "our DFT code", "values": {"Sommerfeld coefficient": 0.00879}, "minus_measured": {"Sommerfeld coefficient": -0.00501}, "volume_above_measured_percent": -0.4, "vCPU_hours": 0.064, "longest_run": "Our DFT code, r²SCAN+D3 single point with band energies (4 atoms, 1,536 k-points, bands at 1,314 k-points): 9 s on 4 vCPUs (AMD EPYC)"}, {"method": "r²SCAN+D4's bands alone, averaged over about 0.1 eV", "program": "our DFT code", "values": {"Sommerfeld coefficient": 0.00852}, "minus_measured": {"Sommerfeld coefficient": -0.00528}, "volume_above_measured_percent": -0.3, "vCPU_hours": 0.067, "longest_run": "Our DFT code, r²SCAN+D4 relaxation (4 atoms, 1,125 k-points, 10 steps): 9 s on 4 vCPUs (AMD EPYC)"}, {"method": "r²SCAN+rVV10's bands alone, averaged over about 0.1 eV", "program": "our DFT code", "values": {"Sommerfeld coefficient": 0.00937}, "minus_measured": {"Sommerfeld coefficient": -0.00443}, "volume_above_measured_percent": -1.2, "vCPU_hours": 0.15, "longest_run": "Our DFT code, r²SCAN+rVV10 relaxation (4 atoms, 1,125 k-points, 9 steps): 42 s on 4 vCPUs (Intel Xeon)"}, {"method": "SCAN's bands alone, averaged over about 0.1 eV", "program": "VASP 6.6.1", "values": {"Sommerfeld coefficient": 0.015}, "minus_measured": {"Sommerfeld coefficient": 0.0012}, "volume_above_measured_percent": 2.7}]}, "without_a_value": [{"methods": ["AM05 in VASP"], "why": "It gave no result. The electrons did not reach self-consistency."}], "notes_on_the_results": {"notes_on_several_methods": [{"methods": ["BLYP's bands alone, averaged over about 0.1 eV", "PBE's bands alone, averaged over about 0.1 eV", "revPBE's bands alone, averaged over about 0.1 eV", "RPBE's bands alone, averaged over about 0.1 eV", "revTPSS's bands alone, averaged over about 0.1 eV"], "note": "Its relaxation moved far from the starting structure, so its bonding may differ from the real crystal's."}, {"methods": ["BLYP's bands alone, averaged over about 0.1 eV", "PBE's bands alone, averaged over about 0.1 eV", "revPBE's bands alone, averaged over about 0.1 eV", "RPBE's bands alone, averaged over about 0.1 eV", "revTPSS's bands alone, averaged over about 0.1 eV"], "note": "Its layers, chains or molecules are all but unbound in this functional, so its volume probably depends on where the relaxation stopped."}]}}